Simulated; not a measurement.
{"formula": "Co2MnGe", "space_group": "Fm-3m", "property": "magnetic order and moments", "units": {"net spin moment": "μB per formula unit"}, "notes": ["A real order can be non-collinear, or repeat over a longer distance than any of the few arrangements that are calculated.", "A measured moment includes the orbital part, which a calculation without spin–orbit coupling leaves out.", "A ground state's magnetic order is among collinear orders.", "A ground state's net spin moment is of the spins alone.", "A hybrid's magnetic order is among a few collinear orders from r²SCAN's search.", "The starting structure is a calculated one from the Materials Project, with 4 atoms in the primitive cell.", "Each ground state has the lowest of a few collinear magnetic orders, which needn't be the real crystal's.", "A method without structure_from relaxed the crystal itself. Its time sums all of its runs on this crystal, with any search of magnetic orders. A method with structure_from starts from that ground state, whose runs its time leaves out, and so does one with relaxed_again_from, which then relaxes the crystal by its own method. Runs on elements and free atoms, which many crystals share, are mostly left out too. Machines differ, so like runs' times can differ severalfold. K-points are counted before symmetry."], "measured": [{"quantity": "magnetic order", "value": "ferromagnetic", "conditions": "at 5 K, by SQUID magnetometry, on a polycrystal", "source": "Ouardi et al., Physical Review B, 2011"}, {"quantity": "net moment", "value": 4.98, "conditions": "at 5 K, by SQUID magnetometry, on a polycrystal", "source": "Ouardi et al., Physical Review B, 2011"}], "calculated": {"the local density approximation": [{"method": "LDA", "program": "our DFT code", "values": {"magnetic order": "ferromagnetic", "net spin moment": 5.0}, "minus_measured": {"net spin moment": 0.02}, "vCPU_hours": 0.45, "longest_run": "Our DFT code, LDA relaxation (8 atoms, 490 k-points, spin-polarised, 9 steps): 89 s on 4 vCPUs (Intel Xeon)"}], "GGAs": [{"method": "AM05", "program": "VASP 6.6.1", "values": {"magnetic order": "ferromagnetic", "net spin moment": 5.0}, "minus_measured": {"net spin moment": 0.02}}, {"method": "BLYP", "program": "our DFT code", "values": {"magnetic order": "ferromagnetic", "net spin moment": 5.0}, "minus_measured": {"net spin moment": 0.02}, "vCPU_hours": 0.57, "longest_run": "Our DFT code, BLYP relaxation (8 atoms, 392 k-points, spin-polarised, 12 steps): 2.4 min on 4 vCPUs (Intel Xeon)"}, {"method": "PBE", "program": "VASP 6.6.1", "values": {"magnetic order": "ferromagnetic", "net spin moment": 5.0}, "minus_measured": {"net spin moment": 0.02}}, {"method": "PBE", "program": "our DFT code", "values": {"magnetic order": "ferromagnetic", "net spin moment": 5.0}, "minus_measured": {"net spin moment": 0.02}, "vCPU_hours": 0.87, "longest_run": "Our DFT code, PBE relaxation (8 atoms, 392 k-points, spin-polarised, 11 steps): 2.0 min on 4 vCPUs (Intel Xeon)"}, {"method": "PBEsol", "program": "our DFT code", "values": {"magnetic order": "ferromagnetic", "net spin moment": 5.0}, "minus_measured": {"net spin moment": 0.02}, "vCPU_hours": 0.6, "longest_run": "Our DFT code, PBEsol relaxation (8 atoms, 400 k-points, spin-polarised, 10 steps): 97 s on 4 vCPUs (Intel Xeon)"}, {"method": "PBEsol", "program": "VASP 6.6.1", "values": {"magnetic order": "ferromagnetic", "net spin moment": 5.0}, "minus_measured": {"net spin moment": 0.02}}, {"method": "revPBE", "program": "our DFT code", "values": {"magnetic order": "ferromagnetic", "net spin moment": 5.0}, "minus_measured": {"net spin moment": 0.02}, "vCPU_hours": 0.86, "longest_run": "Our DFT code, revPBE relaxation (8 atoms, 392 k-points, spin-polarised, 18 steps): 5.3 min on 4 vCPUs (Intel Xeon)"}, {"method": "RPBE", "program": "our DFT code", "values": {"magnetic order": "ferromagnetic", "net spin moment": 5.0}, "minus_measured": {"net spin moment": 0.02}, "vCPU_hours": 0.58, "longest_run": "Our DFT code, RPBE relaxation (8 atoms, 392 k-points, spin-polarised, 9 steps): 1.8 min on 4 vCPUs (Intel Xeon)"}], "GGAs with dispersion forces": [{"method": "BEEF-vdW", "program": "VASP 6.6.1", "values": {"magnetic order": "ferromagnetic", "net spin moment": 5.01}, "minus_measured": {"net spin moment": 0.03}}, {"method": "optB86b-vdW", "program": "VASP 6.6.1", "values": {"magnetic order": "ferromagnetic", "net spin moment": 5.0}, "minus_measured": {"net spin moment": 0.02}}, {"method": "optB88-vdW", "program": "VASP 6.6.1", "values": {"magnetic order": "ferromagnetic", "net spin moment": 5.0}, "minus_measured": {"net spin moment": 0.02}}, {"method": "PBE+D3", "program": "our DFT code", "values": {"magnetic order": "ferromagnetic", "net spin moment": 5.0}, "minus_measured": {"net spin moment": 0.02}, "vCPU_hours": 0.6, "longest_run": "Our DFT code, PBE+D3 relaxation (8 atoms, 392 k-points, spin-polarised, 4 steps): 54 s on 4 vCPUs (Intel Xeon)"}, {"method": "rev-vdW-DF2", "program": "VASP 6.6.1", "values": {"magnetic order": "ferromagnetic", "net spin moment": 5.0}, "minus_measured": {"net spin moment": 0.02}}, {"method": "revPBE+D3", "program": "our DFT code", "values": {"magnetic order": "ferromagnetic", "net spin moment": 5.0}, "minus_measured": {"net spin moment": 0.02}, "vCPU_hours": 0.65, "longest_run": "Our DFT code, revPBE+D3 relaxation (8 atoms, 392 k-points, spin-polarised, 10 steps): 99 s on 4 vCPUs (Intel Xeon)"}, {"method": "rVV10", "program": "VASP 6.6.1", "values": {"magnetic order": "ferromagnetic", "net spin moment": 5.0}, "minus_measured": {"net spin moment": 0.02}}, {"method": "vdW-DF-cx", "program": "VASP 6.6.1", "values": {"magnetic order": "ferromagnetic", "net spin moment": 5.0}, "minus_measured": {"net spin moment": 0.02}}, {"method": "vdW-DF2", "program": "VASP 6.6.1", "values": {"magnetic order": "ferromagnetic", "net spin moment": 5.0}, "minus_measured": {"net spin moment": 0.02}}, {"method": "vdW-DF3-opt2", "program": "VASP 6.6.1", "values": {"magnetic order": "ferromagnetic", "net spin moment": 5.0}, "minus_measured": {"net spin moment": 0.02}}], "meta-GGAs": [{"method": "LAK", "program": "VASP 6.6.1", "values": {"magnetic order": "ferromagnetic", "net spin moment": 5.24}, "minus_measured": {"net spin moment": 0.26}}, {"method": "MS2", "program": "VASP 6.6.1", "notes": ["In our tests on magnetic metals, MS2's runs in VASP on one structure settled in states up to 0.17 eV per atom apart."], "values": {"magnetic order": "ferromagnetic", "net spin moment": 5.0}, "minus_measured": {"net spin moment": 0.02}}, {"method": "OFR2", "program": "VASP 6.6.1", "values": {"magnetic order": "ferromagnetic", "net spin moment": 5.0}, "minus_measured": {"net spin moment": 0.02}}, {"method": "revTPSS", "program": "VASP 6.6.1", "values": {"magnetic order": "ferromagnetic", "net spin moment": 5.0}, "minus_measured": {"net spin moment": 0.02}}, {"method": "r²SCAN", "program": "our DFT code", "notes": ["In our tests r²SCAN made most magnetic metals' net moments too large, a few by over half. A weak moment can be several times too large, and even a large one may not be real."], "values": {"magnetic order": "ferromagnetic", "net spin moment": 5.02}, "minus_measured": {"net spin moment": 0.04}, "vCPU_hours": 0.81, "H100_GPU_hours": 0.00082, "longest_run": "Our DFT code, r²SCAN single point (8 atoms, 432 k-points, spin-polarised, light settings): 5.5 min on 4 vCPUs (Intel Xeon)"}, {"method": "r²SCAN", "program": "VASP 6.6.1", "notes": ["In our tests r²SCAN made most magnetic metals' net moments too large, a few by over half. A weak moment can be several times too large, and even a large one may not be real."], "caution": "Some of these results are doubtful; see the notes after them.", "values": {"magnetic order": "ferromagnetic", "net spin moment": 5.02}, "minus_measured": {"net spin moment": 0.04}, "notes_on_the_results": {"notes": ["By our own fit to the orders' energies, the couplings compete. So a non-collinear order, which this search leaves out, may be lower."]}}, {"method": "r²SCAN+D3", "program": "our DFT code", "notes": ["In our tests, without D3, r²SCAN made most magnetic metals' net moments too large, a few by over half. A weak moment can be several times too large, and even a large one may not be real."], "values": {"magnetic order": "ferromagnetic", "net spin moment": 5.01}, "minus_measured": {"net spin moment": 0.03}, "vCPU_hours": 0.53, "longest_run": "Our DFT code, r²SCAN+D3 single point (8 atoms, 512 k-points, spin-polarised, light settings): 88 s on 4 vCPUs (AMD EPYC)"}, {"method": "r²SCAN+D4", "program": "our DFT code", "notes": ["In our tests, without D4, r²SCAN made most magnetic metals' net moments too large, a few by over half. A weak moment can be several times too large, and even a large one may not be real."], "values": {"magnetic order": "ferromagnetic", "net spin moment": 5.02}, "minus_measured": {"net spin moment": 0.04}, "vCPU_hours": 0.56, "longest_run": "Our DFT code, r²SCAN+D4 single point (8 atoms, 432 k-points, spin-polarised, light settings): 94 s on 4 vCPUs (AMD EPYC)"}, {"method": "r²SCAN+rVV10", "program": "our DFT code", "notes": ["In our tests, without rVV10, r²SCAN made most magnetic metals' net moments too large, a few by over half. A weak moment can be several times too large, and even a large one may not be real."], "values": {"magnetic order": "ferromagnetic", "net spin moment": 5.01}, "minus_measured": {"net spin moment": 0.03}, "vCPU_hours": 0.44, "longest_run": "Our DFT code, r²SCAN+rVV10 single point (8 atoms, 432 k-points, spin-polarised, light settings): 56 s on 4 vCPUs (AMD EPYC)"}], "hybrid functionals": [{"method": "B3LYP", "program": "our DFT code", "qualified_as": {"magnetic order": "undecided"}, "notes": ["In a magnetic alloy or element, B3LYP has several states of the d orbitals, and one of lower symmetry may lie below this one. In our tests in HSE06 one did in four of eight such metals, by 0.04 to 0.21 eV per atom. Opposed spins can themselves lower the symmetry and reach such a state, so the difference between the two orders may be off by as much."], "values": {"magnetic order": "ferromagnetic", "net spin moment": 5.2}, "minus_measured": {"net spin moment": 0.22}, "vCPU_hours": 14, "longest_run": "Our DFT code, B3LYP relaxation (8 atoms, 256 k-points, spin-polarised, 7 steps): 25 min on 16 vCPUs (Intel Xeon)"}, {"method": "HSE06", "program": "our DFT code", "qualified_as": {"net spin moment": "in its own antiferromagnetic order"}, "notes": ["In a magnetic alloy or element, HSE06 has several states of the d orbitals, and one of lower symmetry may lie below this one. In our tests in HSE06 one did in four of eight such metals, by 0.04 to 0.21 eV per atom. Opposed spins can themselves lower the symmetry and reach such a state, so the difference between the two orders may be off by as much."], "values": {"magnetic order": "antiferromagnetic", "net spin moment": 0.0}, "minus_measured": {"net spin moment": -4.98}, "vCPU_hours": 7.3, "longest_run": "Our DFT code, HSE06 relaxation (8 atoms, 256 k-points, spin-polarised, 8 steps): 10 min on 16 vCPUs (AMD EPYC)"}, {"method": "HSE06+D3", "program": "our DFT code", "qualified_as": {"magnetic order": "undecided"}, "notes": ["In a magnetic alloy or element, HSE06+D3 has several states of the d orbitals, and one of lower symmetry may lie below this one. In our tests in HSE06 one did in four of eight such metals, by 0.04 to 0.21 eV per atom. Opposed spins can themselves lower the symmetry and reach such a state, so the difference between the two orders may be off by as much."], "values": {"magnetic order": "ferromagnetic", "net spin moment": 5.33}, "minus_measured": {"net spin moment": 0.35}, "vCPU_hours": 6.7, "longest_run": "Our DFT code, HSE06+D3 relaxation (8 atoms, 256 k-points, spin-polarised, 5 steps): 8.3 min on 16 vCPUs (AMD EPYC)"}, {"method": "HSEsol", "program": "our DFT code", "qualified_as": {"magnetic order": "undecided"}, "notes": ["In a magnetic alloy or element, HSEsol has several states of the d orbitals, and one of lower symmetry may lie below this one. In our tests in HSE06 one did in four of eight such metals, by 0.04 to 0.21 eV per atom. Opposed spins can themselves lower the symmetry and reach such a state, so the difference between the two orders may be off by as much."], "values": {"magnetic order": "ferromagnetic", "net spin moment": 5.33}, "minus_measured": {"net spin moment": 0.35}, "vCPU_hours": 5.8, "longest_run": "Our DFT code, HSEsol relaxation (8 atoms, 256 k-points, spin-polarised, 4 steps): 6.3 min on 16 vCPUs (AMD EPYC)"}, {"method": "PBE0", "program": "our DFT code", "qualified_as": {"net spin moment": "in its own antiferromagnetic order"}, "notes": ["In a magnetic alloy or element, PBE0 has several states of the d orbitals, and one of lower symmetry may lie below this one. In our tests in HSE06 one did in four of eight such metals, by 0.04 to 0.21 eV per atom. Opposed spins can themselves lower the symmetry and reach such a state, so the difference between the two orders may be off by as much."], "values": {"magnetic order": "antiferromagnetic", "net spin moment": 0.0}, "minus_measured": {"net spin moment": -4.98}, "vCPU_hours": 7.9, "longest_run": "Our DFT code, PBE0 relaxation (8 atoms, 256 k-points, spin-polarised, 6 steps): 12 min on 16 vCPUs (AMD EPYC)"}, {"method": "r²SCAN0", "program": "our DFT code", "qualified_as": {"net spin moment": "in its own antiferromagnetic order"}, "notes": ["In a magnetic alloy or element, r²SCAN0 has several states of the d orbitals, and one of lower symmetry may lie below this one. In our tests in HSE06 one did in four of eight such metals, by 0.04 to 0.21 eV per atom. Opposed spins can themselves lower the symmetry and reach such a state, so the difference between the two orders may be off by as much."], "values": {"magnetic order": "antiferromagnetic", "net spin moment": 0.0}, "minus_measured": {"net spin moment": -4.98}, "vCPU_hours": 13, "longest_run": "Our DFT code, r²SCAN0 relaxation (8 atoms, 256 k-points, spin-polarised, 7 steps): 17 min on 16 vCPUs (AMD EPYC)"}, {"method": "r²SCANh", "program": "our DFT code", "notes": ["In a magnetic alloy or element, r²SCANh has several states of the d orbitals, and one of lower symmetry may lie below this one. In our tests in HSE06 one did in four of eight such metals, by 0.04 to 0.21 eV per atom. Opposed spins can themselves lower the symmetry and reach such a state, so the difference between the two orders may be off by as much."], "values": {"magnetic order": "ferromagnetic", "net spin moment": 5.12}, "minus_measured": {"net spin moment": 0.14}, "vCPU_hours": 5.7, "longest_run": "Our DFT code, r²SCANh relaxation (8 atoms, 256 k-points, spin-polarised, 5 steps): 9.3 min on 16 vCPUs (Intel Xeon)"}]}, "without_a_value": [{"methods": ["SCAN in VASP"], "why": "Our set-up doesn't run it."}, {"methods": ["r²SCAN in ABINIT"], "why": "It gave no result. The electrons settled in another state when the bands were calculated."}, {"methods": ["PBE+U in our DFT code"], "why": "Our set-up doesn't run it: PBE+U's Hubbard U and elements' energies were fitted to oxides, and don't hold in an alloy."}, {"methods": ["r²SCAN-L in VASP"], "why": "Our set-up doesn't run it."}]}